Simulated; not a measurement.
{"formula": "Na2O", "space_group": "Fm-3m", "property": "cell", "units": {"volume": "Å³ per atom", "a": "Å"}, "notes": ["The measured volume is a single paper's, mostly at room temperature, and other papers' can differ from it by 1 or 2%.", "A calculated cell leaves out zero-point and thermal expansion, unless its method names them.", "The starting structure is a measured one from the Crystallography Open Database, with 3 atoms in the primitive cell.", "A method without structure_from relaxed the crystal itself. Its time sums all of its runs on this crystal, with any search of magnetic orders. A method with structure_from starts from that ground state, whose runs its time leaves out, and so does one with relaxed_again_from, which then relaxes the crystal by its own method. Runs on elements and free atoms, which many crystals share, are mostly left out too. Machines differ, so like runs' times can differ severalfold. K-points are counted before symmetry."], "measured": [{"quantity": "volume", "value": 14.25, "conditions": "at an unlisted temperature", "source": "Zintl et al., Zeitschrift für Elektrochemie und angewandte physikalische Chemie 40, 588, 1934; COD 1010876", "remark": "Cells that old were often given in kX units, and so may be 0.2% too short."}, {"quantity": "a", "value": 5.55, "conditions": "at an unlisted temperature", "source": "Zintl et al., Zeitschrift für Elektrochemie und angewandte physikalische Chemie 40, 588, 1934; COD 1010876"}], "calculated": {"learned potentials": [{"method": "MACE-MPA-0 (a learned potential that was trained on PBE), at its own relaxed structure and not DFT's", "program": "UPET 0.3.1; MACE 0.3.16; ASE 3.30", "calculation": "a look by learned potentials", "values": {"volume": 14.55}, "minus_measured": {"volume": 0.3}, "vCPU_hours": 0.34, "longest_run": "The learned potentials MACE-MPA-0, PET-MAD, PET-OMat and PET-OMATPES, relaxation in each (8 atoms): 48 s on 4 vCPUs (AMD EPYC)", "time_is_shared_with": ["PET-MAD", "PET-OMATPES", "PET-OMat"]}, {"method": "PET-MAD (a learned potential that was trained on r²SCAN), at its own relaxed structure and not DFT's", "program": "UPET 0.3.1; MACE 0.3.16; ASE 3.30", "calculation": "a look by learned potentials", "values": {"volume": 13.79}, "minus_measured": {"volume": -0.46}, "vCPU_hours": 0.34, "longest_run": "The learned potentials MACE-MPA-0, PET-MAD, PET-OMat and PET-OMATPES, relaxation in each (8 atoms): 48 s on 4 vCPUs (AMD EPYC)", "time_is_shared_with": ["PET-OMATPES", "PET-OMat", "MACE-MPA-0"]}, {"method": "PET-OMat (a learned potential that was trained on PBE), at its own relaxed structure and not DFT's", "program": "UPET 0.3.1; MACE 0.3.16; ASE 3.30", "calculation": "a look by learned potentials", "values": {"volume": 14.55}, "minus_measured": {"volume": 0.3}, "vCPU_hours": 0.34, "longest_run": "The learned potentials MACE-MPA-0, PET-MAD, PET-OMat and PET-OMATPES, relaxation in each (8 atoms): 48 s on 4 vCPUs (AMD EPYC)", "time_is_shared_with": ["PET-MAD", "PET-OMATPES", "MACE-MPA-0"]}, {"method": "PET-OMATPES (a learned potential that was trained on r²SCAN), at its own relaxed structure and not DFT's", "program": "UPET 0.3.1; MACE 0.3.16; ASE 3.30", "calculation": "a look by learned potentials", "values": {"volume": 13.72}, "minus_measured": {"volume": -0.53}, "vCPU_hours": 0.34, "longest_run": "The learned potentials MACE-MPA-0, PET-MAD, PET-OMat and PET-OMATPES, relaxation in each (8 atoms): 48 s on 4 vCPUs (AMD EPYC)", "time_is_shared_with": ["PET-MAD", "PET-OMat", "MACE-MPA-0"]}], "the local density approximation": [{"method": "LDA", "program": "our DFT code", "values": {"volume": 13.16, "a": 5.405}, "minus_measured": {"volume": -1.09, "a": -0.145}, "volume_above_measured_percent": -7.6, "vCPU_hours": 0.021, "longest_run": "Our DFT code, LDA single point (3 atoms, 6×6×6 k-mesh, spin-polarised): 4 s on 4 vCPUs (AMD EPYC)"}], "GGAs": [{"method": "AM05", "program": "VASP 6.6.1", "values": {"volume": 14.35, "a": 5.564}, "minus_measured": {"volume": 0.1, "a": 0.014}, "volume_above_measured_percent": 0.7}, {"method": "BLYP", "program": "our DFT code", "values": {"volume": 14.73, "a": 5.612}, "minus_measured": {"volume": 0.48, "a": 0.062}, "volume_above_measured_percent": 3.4, "vCPU_hours": 0.021, "longest_run": "Our DFT code, BLYP single point (3 atoms, 6×6×6 k-mesh, spin-polarised): 4 s on 4 vCPUs (AMD EPYC)"}, {"method": "PBE", "program": "VASP 6.6.1", "values": {"volume": 14.6, "a": 5.596}, "minus_measured": {"volume": 0.35, "a": 0.046}, "volume_above_measured_percent": 2.5}, {"method": "PBE", "program": "our DFT code", "values": {"volume": 14.57, "a": 5.591}, "minus_measured": {"volume": 0.32, "a": 0.041}, "volume_above_measured_percent": 2.2, "vCPU_hours": 0.02, "longest_run": "Our DFT code, PBE relaxation (3 atoms, 6×6×6 k-mesh, 5 steps): 4 s on 4 vCPUs (Intel Xeon)"}, {"method": "PBEsol", "program": "our DFT code", "values": {"volume": 14.03, "a": 5.522}, "minus_measured": {"volume": -0.22, "a": -0.028}, "volume_above_measured_percent": -1.5, "vCPU_hours": 0.022, "longest_run": "Our DFT code, PBEsol relaxation (3 atoms, 6×6×6 k-mesh, 6 steps): 5 s on 4 vCPUs (AMD EPYC)"}, {"method": "PBEsol", "program": "VASP 6.6.1", "values": {"volume": 14.09, "a": 5.53}, "minus_measured": {"volume": -0.16, "a": -0.02}, "volume_above_measured_percent": -1.1}, {"method": "revPBE", "program": "our DFT code", "values": {"volume": 15.25, "a": 5.677}, "minus_measured": {"volume": 1.0, "a": 0.127}, "volume_above_measured_percent": 7.0, "vCPU_hours": 0.022, "longest_run": "Our DFT code, revPBE relaxation (3 atoms, 6×6×6 k-mesh, 6 steps): 5 s on 4 vCPUs (AMD EPYC)"}, {"method": "RPBE", "program": "our DFT code", "values": {"volume": 15.38, "a": 5.694}, "minus_measured": {"volume": 1.13, "a": 0.144}, "volume_above_measured_percent": 8.0, "vCPU_hours": 0.021, "longest_run": "Our DFT code, RPBE relaxation (3 atoms, 6×6×6 k-mesh, 6 steps): 5 s on 4 vCPUs (AMD EPYC)"}], "GGAs with dispersion forces": [{"method": "BEEF-vdW", "program": "VASP 6.6.1", "values": {"volume": 14.79, "a": 5.62}, "minus_measured": {"volume": 0.54, "a": 0.07}, "volume_above_measured_percent": 3.8}, {"method": "optB86b-vdW", "program": "VASP 6.6.1", "values": {"volume": 14.18, "a": 5.541}, "minus_measured": {"volume": -0.07, "a": -0.009}, "volume_above_measured_percent": -0.5}, {"method": "optB88-vdW", "program": "VASP 6.6.1", "values": {"volume": 14.11, "a": 5.532}, "minus_measured": {"volume": -0.14, "a": -0.018}, "volume_above_measured_percent": -0.9}, {"method": "PBE+D3", "program": "our DFT code", "values": {"volume": 13.77, "a": 5.488}, "minus_measured": {"volume": -0.48, "a": -0.062}, "volume_above_measured_percent": -3.3, "vCPU_hours": 0.021, "longest_run": "Our DFT code, PBE+D3 single point (3 atoms, 6×6×6 k-mesh, spin-polarised): 4 s on 4 vCPUs (AMD EPYC)"}, {"method": "rev-vdW-DF2", "program": "VASP 6.6.1", "values": {"volume": 14.22, "a": 5.546}, "minus_measured": {"volume": -0.03, "a": -0.004}, "volume_above_measured_percent": -0.2}, {"method": "revPBE+D3", "program": "our DFT code", "values": {"volume": 13.72, "a": 5.48}, "minus_measured": {"volume": -0.53, "a": -0.07}, "volume_above_measured_percent": -3.7, "vCPU_hours": 0.023, "longest_run": "Our DFT code, revPBE+D3 relaxation (3 atoms, 6×6×6 k-mesh, 4 steps): 5 s on 4 vCPUs (AMD EPYC)"}, {"method": "rVV10", "program": "VASP 6.6.1", "values": {"volume": 14.26, "a": 5.552}, "minus_measured": {"volume": 0.01, "a": 0.002}, "volume_above_measured_percent": 0.1}, {"method": "vdW-DF-cx", "program": "VASP 6.6.1", "values": {"volume": 14.46, "a": 5.577}, "minus_measured": {"volume": 0.21, "a": 0.027}, "volume_above_measured_percent": 1.5}, {"method": "vdW-DF2", "program": "VASP 6.6.1", "values": {"volume": 14.6, "a": 5.596}, "minus_measured": {"volume": 0.35, "a": 0.046}, "volume_above_measured_percent": 2.5}, {"method": "vdW-DF3-opt2", "program": "VASP 6.6.1", "values": {"volume": 14.08, "a": 5.528}, "minus_measured": {"volume": -0.17, "a": -0.022}, "volume_above_measured_percent": -1.2}], "meta-GGAs": [{"method": "LAK", "program": "VASP 6.6.1", "values": {"volume": 13.65, "a": 5.472}, "minus_measured": {"volume": -0.6, "a": -0.078}, "volume_above_measured_percent": -4.2}, {"method": "MS2", "program": "VASP 6.6.1", "values": {"volume": 13.8, "a": 5.491}, "minus_measured": {"volume": -0.45, "a": -0.059}, "volume_above_measured_percent": -3.1}, {"method": "revTPSS", "program": "VASP 6.6.1", "values": {"volume": 14.32, "a": 5.56}, "minus_measured": {"volume": 0.07, "a": 0.01}, "volume_above_measured_percent": 0.5}, {"method": "r²SCAN", "program": "our DFT code", "values": {"volume": 13.85, "a": 5.498}, "minus_measured": {"volume": -0.4, "a": -0.052}, "volume_above_measured_percent": -2.8, "vCPU_hours": 0.023, "longest_run": "Our DFT code, r²SCAN single point (3 atoms, 6×6×6 k-mesh, spin-polarised): 5 s on 4 vCPUs (AMD EPYC)"}, {"method": "r²SCAN", "program": "VASP 6.6.1", "values": {"volume": 13.73, "a": 5.482}, "minus_measured": {"volume": -0.52, "a": -0.068}, "volume_above_measured_percent": -3.6}, {"method": "r²SCAN", "program": "ABINIT 10.8.3", "values": {"volume": 14.05, "a": 5.524}, "minus_measured": {"volume": -0.2, "a": -0.026}, "volume_above_measured_percent": -1.4}, {"method": "r²SCAN+D3", "program": "our DFT code", "values": {"volume": 13.5, "a": 5.451}, "minus_measured": {"volume": -0.75, "a": -0.099}, "volume_above_measured_percent": -5.2, "vCPU_hours": 0.027, "longest_run": "Our DFT code, r²SCAN+D3 relaxation (3 atoms, 6×6×6 k-mesh, 7 steps): 6 s on 4 vCPUs (AMD EPYC)"}, {"method": "r²SCAN+D4", "program": "our DFT code", "values": {"volume": 13.77, "a": 5.488}, "minus_measured": {"volume": -0.48, "a": -0.062}, "volume_above_measured_percent": -3.3, "vCPU_hours": 0.022, "longest_run": "Our DFT code, r²SCAN+D4 single point (3 atoms, 6×6×6 k-mesh, spin-polarised): 5 s on 4 vCPUs (AMD EPYC)"}, {"method": "r²SCAN+rVV10", "program": "our DFT code", "values": {"volume": 13.69, "a": 5.477}, "minus_measured": {"volume": -0.56, "a": -0.073}, "volume_above_measured_percent": -3.9, "vCPU_hours": 0.023, "longest_run": "Our DFT code, r²SCAN+rVV10 relaxation (3 atoms, 6×6×6 k-mesh, 4 steps): 5 s on 4 vCPUs (AMD EPYC)"}, {"method": "SCAN", "program": "VASP 6.6.1", "values": {"volume": 13.71, "a": 5.48}, "minus_measured": {"volume": -0.54, "a": -0.07}, "volume_above_measured_percent": -3.8}], "hybrid functionals": [{"method": "B3LYP", "program": "our DFT code", "values": {"volume": 14.11, "a": 5.532}, "minus_measured": {"volume": -0.14, "a": -0.018}, "volume_above_measured_percent": -1.0, "vCPU_hours": 0.12, "longest_run": "Our DFT code, B3LYP single point with band energies (3 atoms, 6×6×6 k-mesh, bands at 1 k-point): 11 s on 16 vCPUs (Intel Xeon)"}, {"method": "HSE06", "program": "our DFT code", "values": {"volume": 13.93, "a": 5.508}, "minus_measured": {"volume": -0.32, "a": -0.042}, "volume_above_measured_percent": -2.2, "vCPU_hours": 0.12, "longest_run": "Our DFT code, HSE06 relaxation (3 atoms, 5×5×5 k-mesh, 4 steps): 10 s on 16 vCPUs (Intel Xeon)"}, {"method": "HSE06", "program": "VASP 6.6.1", "values": {"volume": 14.01, "a": 5.519}, "minus_measured": {"volume": -0.24, "a": -0.031}, "volume_above_measured_percent": -1.7}, {"method": "HSE06+D3", "program": "our DFT code", "values": {"volume": 12.95, "a": 5.376}, "minus_measured": {"volume": -1.3, "a": -0.174}, "volume_above_measured_percent": -9.1, "vCPU_hours": 0.1, "longest_run": "Our DFT code, HSE06+D3 relaxation (3 atoms, 5×5×5 k-mesh, 5 steps): 10 s on 16 vCPUs (Intel Xeon)"}, {"method": "HSEsol", "program": "our DFT code", "values": {"volume": 13.56, "a": 5.459}, "minus_measured": {"volume": -0.69, "a": -0.091}, "volume_above_measured_percent": -4.8, "vCPU_hours": 0.12, "longest_run": "Our DFT code, HSEsol relaxation (3 atoms, 5×5×5 k-mesh, 4 steps): 17 s on 16 vCPUs (Intel Xeon)"}, {"method": "PBE0", "program": "our DFT code", "values": {"volume": 13.9, "a": 5.505}, "minus_measured": {"volume": -0.35, "a": -0.045}, "volume_above_measured_percent": -2.4, "vCPU_hours": 0.084, "longest_run": "Our DFT code, PBE0 single point with band energies (3 atoms, 6×6×6 k-mesh, bands at 1 k-point): 7 s on 16 vCPUs (Intel Xeon)"}, {"method": "r²SCAN0", "program": "our DFT code", "values": {"volume": 13.53, "a": 5.455}, "minus_measured": {"volume": -0.72, "a": -0.095}, "volume_above_measured_percent": -5.0, "vCPU_hours": 0.092, "longest_run": "Our DFT code, r²SCAN0 relaxation (3 atoms, 5×5×5 k-mesh, 4 steps): 10 s on 16 vCPUs (Intel Xeon)"}, {"method": "r²SCANh", "program": "our DFT code", "values": {"volume": 13.72, "a": 5.481}, "minus_measured": {"volume": -0.53, "a": -0.069}, "volume_above_measured_percent": -3.7, "vCPU_hours": 0.09, "longest_run": "Our DFT code, r²SCANh relaxation (3 atoms, 5×5×5 k-mesh, 4 steps): 9 s on 16 vCPUs (Intel Xeon)"}]}, "without_a_value": [{"methods": ["r²SCAN-L in VASP"], "why": "Our set-up doesn't run it."}, {"methods": ["OFR2 in VASP"], "why": "Our set-up doesn't run it."}]}